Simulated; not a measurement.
{"formula": "CdCr2O4", "space_group": "Fd-3m", "property": "magnetic order and moments", "units": {}, "notes": ["A real order can be non-collinear, or repeat over a longer distance than any of the few arrangements that are calculated.", "A calculated order is given here only by its sort, so an antiferromagnetic one may have another pattern than the measured one.", "The measured volume is a single paper's, mostly at room temperature, and other papers' can differ from it by 1 or 2%.", "The starting structure is a measured one from the Crystallography Open Database, with 14 atoms in the primitive cell.", "The ground states with a U are in r²SCAN+U (U = 1 eV on Cr) and PBE+U (U = 2.8 eV on Cr).", "Each ground state has the lowest of a few collinear magnetic orders, which needn't be the real crystal's.", "A method without structure_from relaxed the crystal itself. Its time sums all of its runs on this crystal, with any search of magnetic orders. A method with structure_from starts from that ground state, whose runs its time leaves out, and so does one with relaxed_again_from, which then relaxes the crystal by its own method. Runs on elements and free atoms, which many crystals share, are mostly left out too. Machines differ, so like runs' times can differ severalfold. K-points are counted before symmetry."], "measured": [{"quantity": "magnetic order", "value": "antiferromagnetic", "conditions": "in a spiral, with the crystal distorted to tetragonal, by spherical neutron polarimetry, at low temperature", "source": "Matsuda et al., Physical Review B, 2007"}], "calculated": {"the local density approximation": [{"method": "LDA, among collinear orders", "program": "our DFT code", "values": {"magnetic order": "antiferromagnetic"}, "volume_above_measured_percent": -4.8, "vCPU_hours": 1.2, "longest_run": "Our DFT code, LDA relaxation (28 atoms, 64 k-points, spin-polarised, 6 steps): 66 s on 16 vCPUs (AMD EPYC)"}], "GGAs": [{"method": "AM05, among collinear orders", "program": "VASP 6.6.1", "values": {"magnetic order": "antiferromagnetic"}, "volume_above_measured_percent": -1.1}, {"method": "BLYP, among collinear orders", "program": "our DFT code", "values": {"magnetic order": "antiferromagnetic"}, "volume_above_measured_percent": 6.1, "vCPU_hours": 0.5, "longest_run": "Our DFT code, BLYP single point (28 atoms, 108 k-points, spin-polarised): 64 s on 4 vCPUs (Intel Xeon)"}, {"method": "PBE, among collinear orders", "program": "our DFT code", "values": {"magnetic order": "antiferromagnetic"}, "volume_above_measured_percent": 2.7, "vCPU_hours": 0.72, "longest_run": "Our DFT code, PBE single point (28 atoms, 108 k-points, spin-polarised): 84 s on 4 vCPUs (Intel Xeon)"}, {"method": "PBEsol, among collinear orders", "program": "our DFT code", "values": {"magnetic order": "antiferromagnetic"}, "volume_above_measured_percent": -1.4, "vCPU_hours": 1.5, "longest_run": "Our DFT code, PBEsol single point with band energies (28 atoms, 108 k-points, bands at 64 k-points, spin-polarised): 99 s on 16 vCPUs (Intel Xeon)"}, {"method": "revPBE, among collinear orders", "program": "our DFT code", "values": {"magnetic order": "antiferromagnetic"}, "volume_above_measured_percent": 5.0, "vCPU_hours": 0.8, "longest_run": "Our DFT code, revPBE single point (28 atoms, 108 k-points, spin-polarised): 1.8 min on 4 vCPUs (Intel Xeon)"}, {"method": "RPBE, among collinear orders", "program": "our DFT code", "values": {"magnetic order": "antiferromagnetic"}, "volume_above_measured_percent": 5.9, "vCPU_hours": 0.68, "longest_run": "Our DFT code, RPBE single point (28 atoms, 108 k-points, spin-polarised): 65 s on 4 vCPUs (Intel Xeon)"}], "GGAs with dispersion forces": [{"method": "BEEF-vdW, among collinear orders", "program": "VASP 6.6.1", "values": {"magnetic order": "antiferromagnetic"}, "volume_above_measured_percent": 4.7}, {"method": "optB86b-vdW, among collinear orders", "program": "VASP 6.6.1", "values": {"magnetic order": "antiferromagnetic"}, "volume_above_measured_percent": 0.6}, {"method": "optB88-vdW, among collinear orders", "program": "VASP 6.6.1", "values": {"magnetic order": "antiferromagnetic"}, "volume_above_measured_percent": 1.7}, {"method": "PBE+D3, among collinear orders", "program": "our DFT code", "values": {"magnetic order": "antiferromagnetic"}, "volume_above_measured_percent": 0.8, "vCPU_hours": 0.68, "longest_run": "Our DFT code, PBE+D3 single point (28 atoms, 108 k-points, spin-polarised): 83 s on 4 vCPUs (Intel Xeon)"}, {"method": "rev-vdW-DF2, among collinear orders", "program": "VASP 6.6.1", "values": {"magnetic order": "antiferromagnetic"}, "volume_above_measured_percent": 0.8}, {"method": "revPBE+D3, among collinear orders", "program": "our DFT code", "values": {"magnetic order": "antiferromagnetic"}, "volume_above_measured_percent": 1.2, "vCPU_hours": 0.78, "longest_run": "Our DFT code, revPBE+D3 single point (28 atoms, 108 k-points, spin-polarised): 66 s on 4 vCPUs (AMD EPYC)"}, {"method": "rVV10, among collinear orders", "program": "VASP 6.6.1", "values": {"magnetic order": "antiferromagnetic"}, "volume_above_measured_percent": 3.8}, {"method": "vdW-DF-cx, among collinear orders", "program": "VASP 6.6.1", "values": {"magnetic order": "antiferromagnetic"}, "volume_above_measured_percent": -0.5}, {"method": "vdW-DF2, among collinear orders", "program": "VASP 6.6.1", "values": {"magnetic order": "antiferromagnetic"}, "volume_above_measured_percent": 8.3}, {"method": "vdW-DF3-opt2, among collinear orders", "program": "VASP 6.6.1", "values": {"magnetic order": "antiferromagnetic"}, "volume_above_measured_percent": 0.3}], "meta-GGAs": [{"method": "LAK, among collinear orders", "program": "VASP 6.6.1", "values": {"magnetic order": "ferromagnetic"}, "volume_above_measured_percent": 3.8}, {"method": "MS2, among collinear orders", "program": "VASP 6.6.1", "values": {"magnetic order": "antiferromagnetic"}, "volume_above_measured_percent": 0.2}, {"method": "revTPSS, among collinear orders", "program": "VASP 6.6.1", "values": {"magnetic order": "antiferromagnetic"}, "volume_above_measured_percent": 1.0}, {"method": "r²SCAN+D3, among collinear orders", "program": "our DFT code", "values": {"magnetic order": "antiferromagnetic"}, "volume_above_measured_percent": -0.4, "vCPU_hours": 1.6, "longest_run": "Our DFT code, r²SCAN+D3 relaxation (28 atoms, 36 k-points, spin-polarised, 6 steps): 1.7 min on 16 vCPUs (AMD EPYC)"}, {"method": "r²SCAN+D4, among collinear orders", "program": "our DFT code", "values": {"magnetic order": "antiferromagnetic"}, "volume_above_measured_percent": -0.5, "vCPU_hours": 1.7, "longest_run": "Our DFT code, r²SCAN+D4 relaxation (28 atoms, 36 k-points, spin-polarised, 6 steps): 1.8 min on 16 vCPUs (Intel Xeon)"}, {"method": "r²SCAN+rVV10, among collinear orders", "program": "our DFT code", "values": {"magnetic order": "antiferromagnetic"}, "volume_above_measured_percent": -0.5, "vCPU_hours": 1.2, "longest_run": "Our DFT code, r²SCAN+rVV10 relaxation (14 atoms, 4×4×4 k-mesh, spin-polarised, 5 steps): 87 s on 4 vCPUs (Intel Xeon)"}, {"method": "r²SCAN, among collinear orders", "program": "our DFT code", "caution": "Some of these results are doubtful; see the notes after them.", "values": {"magnetic order": "antiferromagnetic"}, "volume_above_measured_percent": 0.5, "vCPU_hours": 1.4, "longest_run": "Our DFT code, r²SCAN single point (28 atoms, 32 k-points, spin-polarised, light settings): 58 s on 4 vCPUs (Intel Xeon)", "notes_on_the_results": {"notes": ["The order that is lowest in the list has no final run to set against this one, so the pattern of the opposed spins is in doubt."]}}, {"method": "SCAN, among collinear orders", "program": "VASP 6.6.1", "values": {"magnetic order": "antiferromagnetic"}, "volume_above_measured_percent": -0.1}], "functionals with a Hubbard U": [{"method": "PBE+U, among collinear orders", "program": "our DFT code", "values": {"magnetic order": "ferromagnetic"}, "volume_above_measured_percent": 4.3, "vCPU_hours": 0.45, "longest_run": "Our DFT code, PBE+U single point (28 atoms, 108 k-points, spin-polarised): 2.1 min on 4 vCPUs (Intel Xeon)"}, {"method": "r²SCAN+U, among collinear orders", "program": "our DFT code", "values": {"magnetic order": "ferromagnetic"}, "volume_above_measured_percent": 1.0, "vCPU_hours": 1.2, "longest_run": "Our DFT code, r²SCAN+U relaxation (14 atoms, 4×4×4 k-mesh, spin-polarised, 5 steps): 72 s on 4 vCPUs (Intel Xeon)"}], "hybrid functionals": [{"method": "B3LYP, among a few collinear orders from r²SCAN's search", "program": "our DFT code", "values": {"magnetic order": "antiferromagnetic"}, "volume_above_measured_percent": 2.9, "vCPU_hours": 10, "longest_run": "Our DFT code, B3LYP relaxation (28 atoms, 32 k-points, spin-polarised, 4 steps): 7.5 min on 32 vCPUs (Intel Xeon)"}, {"method": "HSE06+D3, among a few collinear orders from r²SCAN's search", "program": "our DFT code", "values": {"magnetic order": "antiferromagnetic"}, "volume_above_measured_percent": -1.9, "vCPU_hours": 11, "longest_run": "Our DFT code, HSE06+D3 relaxation (28 atoms, 32 k-points, spin-polarised, 4 steps): 8.8 min on 32 vCPUs (Intel Xeon)"}, {"method": "HSE06, among a few collinear orders from r²SCAN's search", "program": "our DFT code", "values": {"magnetic order": "antiferromagnetic"}, "volume_above_measured_percent": 0.1, "vCPU_hours": 9.6, "longest_run": "Our DFT code, HSE06 relaxation (28 atoms, 32 k-points, spin-polarised, 4 steps): 7.5 min on 32 vCPUs (Intel Xeon)"}, {"method": "HSEsol, among a few collinear orders from r²SCAN's search", "program": "our DFT code", "values": {"magnetic order": "antiferromagnetic"}, "volume_above_measured_percent": -2.6, "vCPU_hours": 17, "longest_run": "Our DFT code, HSEsol relaxation (28 atoms, 32 k-points, spin-polarised, 5 steps): 17 min on 32 vCPUs (Intel Xeon)"}, {"method": "PBE0, among a few collinear orders from r²SCAN's search", "program": "our DFT code", "values": {"magnetic order": "antiferromagnetic"}, "volume_above_measured_percent": 0.0, "vCPU_hours": 11, "longest_run": "Our DFT code, PBE0 relaxation (28 atoms, 32 k-points, spin-polarised, 4 steps): 9.7 min on 32 vCPUs (AMD EPYC)"}, {"method": "r²SCAN0, among a few collinear orders from r²SCAN's search", "program": "our DFT code", "qualified_as": {"magnetic order": "undecided"}, "values": {"magnetic order": "ferromagnetic"}, "volume_above_measured_percent": -1.0, "vCPU_hours": 14, "longest_run": "Our DFT code, r²SCAN0 relaxation (28 atoms, 32 k-points, spin-polarised, 4 steps): 14 min on 32 vCPUs (Intel Xeon)"}, {"method": "r²SCANh, among a few collinear orders from r²SCAN's search", "program": "our DFT code", "qualified_as": {"magnetic order": "undecided"}, "values": {"magnetic order": "antiferromagnetic"}, "volume_above_measured_percent": -0.2, "vCPU_hours": 8.7, "longest_run": "Our DFT code, r²SCANh relaxation (28 atoms, 32 k-points, spin-polarised, 4 steps): 7.0 min on 32 vCPUs (Intel Xeon)"}]}, "without_a_value": [{"methods": ["r²SCAN-L in VASP"], "why": "Our set-up doesn't run it."}, {"methods": ["OFR2 in VASP"], "why": "Our set-up doesn't run it."}]}